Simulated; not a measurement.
{"formula": "Cs2CdGe3Se8", "space_group": "P2_12_12_1", "property": "cell", "units": {"volume": "Å³ per atom", "a": "Å", "b": "Å", "c": "Å"}, "notes": ["The measured volume is a single paper's, mostly at room temperature, and other papers' can differ from it by 1 or 2%.", "A calculated cell leaves out zero-point and thermal expansion, unless its method names them.", "The starting structure is a measured one from the Crystallography Open Database, with 56 atoms in the primitive cell.", "A method without structure_from relaxed the crystal itself. Its time sums all of its runs on this crystal, with any search of magnetic orders. A method with structure_from starts from that ground state, whose runs its time leaves out, and so does one with relaxed_again_from, which then relaxes the crystal by its own method. Runs on elements and free atoms, which many crystals share, are mostly left out too. Machines differ, so like runs' times can differ severalfold. K-points are counted before symmetry."], "caution": "Some of these results are doubtful; see the notes after them.", "measured": [{"quantity": "volume", "value": 31.1, "conditions": "at an unlisted temperature", "source": "Morris et al., Chemistry of Materials, 2013; COD 4001810"}, {"quantity": "a", "value": 7.705, "conditions": "at an unlisted temperature", "source": "Morris et al., Chemistry of Materials, 2013; COD 4001810"}, {"quantity": "b", "value": 12.682, "conditions": "at an unlisted temperature", "source": "Morris et al., Chemistry of Materials, 2013; COD 4001810"}, {"quantity": "c", "value": 17.821, "conditions": "at an unlisted temperature", "source": "Morris et al., Chemistry of Materials, 2013; COD 4001810"}], "calculated": {"the local density approximation": [{"method": "LDA", "program": "our DFT code", "values": {"volume": 28.52, "a": 7.562, "b": 12.07, "c": 17.496}, "minus_measured": {"volume": -2.58, "a": -0.143, "b": -0.612, "c": -0.325}, "volume_above_measured_percent": -8.3, "vCPU_hours": 1.6, "longest_run": "Our DFT code, LDA single point with band energies (56 atoms, 8 k-points, bands at 28 k-points): 95 s on 16 vCPUs (AMD EPYC)"}], "GGAs": [{"method": "AM05", "program": "VASP 6.6.1", "values": {"volume": 34.35, "a": 7.792, "b": 13.756, "c": 17.945}, "minus_measured": {"volume": 3.25, "a": 0.087, "b": 1.074, "c": 0.124}, "volume_above_measured_percent": 10.5}, {"method": "BLYP", "program": "our DFT code", "caution": "Some of these results are doubtful; see the notes after them.", "values": {"volume": 39.98}, "minus_measured": {"volume": 8.88}, "volume_above_measured_percent": 28.6, "vCPU_hours": 2.9, "longest_run": "Our DFT code, BLYP single point with band energies (56 atoms, 6 k-points, bands at 68 k-points): 4.0 min on 16 vCPUs (AMD EPYC)"}, {"method": "PBE", "program": "VASP 6.6.1", "values": {"volume": 35.4, "a": 7.891, "b": 13.866, "c": 18.115}, "minus_measured": {"volume": 4.3, "a": 0.186, "b": 1.184, "c": 0.294}, "volume_above_measured_percent": 13.8}, {"method": "PBE", "program": "our DFT code", "values": {"volume": 35.34, "a": 7.898, "b": 13.832, "c": 18.115}, "minus_measured": {"volume": 4.24, "a": 0.193, "b": 1.15, "c": 0.294}, "volume_above_measured_percent": 13.7, "vCPU_hours": 2.0, "longest_run": "Our DFT code, PBE relaxation (56 atoms, 6 k-points, 9 steps): 1.9 min on 16 vCPUs (Intel Xeon)"}, {"method": "PBEsol", "program": "our DFT code", "values": {"volume": 30.89, "a": 7.698, "b": 12.689, "c": 17.71}, "minus_measured": {"volume": -0.21, "a": -0.007, "b": 0.007, "c": -0.111}, "volume_above_measured_percent": -0.7, "vCPU_hours": 1.8, "longest_run": "Our DFT code, PBEsol single point with band energies (56 atoms, 8 k-points, bands at 28 k-points): 2.1 min on 16 vCPUs (Intel Xeon)"}, {"method": "PBEsol", "program": "VASP 6.6.1", "values": {"volume": 30.9, "a": 7.686, "b": 12.641, "c": 17.807}, "minus_measured": {"volume": -0.2, "a": -0.019, "b": -0.041, "c": -0.014}, "volume_above_measured_percent": -0.6}, {"method": "revPBE", "program": "our DFT code", "caution": "Some of these results are doubtful; see the notes after them.", "values": {"volume": 39.71}, "minus_measured": {"volume": 8.61}, "volume_above_measured_percent": 27.7, "vCPU_hours": 3.4, "longest_run": "Our DFT code, revPBE relaxation (56 atoms, 24 k-points, 2 steps): 4.4 min on 16 vCPUs (Intel Xeon)"}, {"method": "RPBE", "program": "our DFT code", "caution": "Some of these results are doubtful; see the notes after them.", "values": {"volume": 40.32}, "minus_measured": {"volume": 9.22}, "volume_above_measured_percent": 29.7, "vCPU_hours": 2.7, "longest_run": "Our DFT code, RPBE single point with band energies (56 atoms, 4 k-points, bands at 68 k-points): 3.3 min on 16 vCPUs (AMD EPYC)"}], "GGAs with dispersion forces": [{"method": "BEEF-vdW", "program": "VASP 6.6.1", "values": {"volume": 35.57, "a": 7.944, "b": 13.692, "c": 18.312}, "minus_measured": {"volume": 4.47, "a": 0.239, "b": 1.01, "c": 0.491}, "volume_above_measured_percent": 14.4}, {"method": "optB86b-vdW", "program": "VASP 6.6.1", "values": {"volume": 30.88, "a": 7.714, "b": 12.491, "c": 17.948}, "minus_measured": {"volume": -0.22, "a": 0.009, "b": -0.191, "c": 0.127}, "volume_above_measured_percent": -0.7}, {"method": "optB88-vdW", "program": "VASP 6.6.1", "values": {"volume": 31.48, "a": 7.757, "b": 12.576, "c": 18.067}, "minus_measured": {"volume": 0.38, "a": 0.052, "b": -0.106, "c": 0.246}, "volume_above_measured_percent": 1.2}, {"method": "PBE+D3", "program": "our DFT code", "values": {"volume": 30.79, "a": 7.72, "b": 12.522, "c": 17.833}, "minus_measured": {"volume": -0.31, "a": 0.015, "b": -0.16, "c": 0.012}, "volume_above_measured_percent": -1.0, "vCPU_hours": 2.0, "longest_run": "Our DFT code, PBE+D3 single point (56 atoms, 45 k-points): 2.8 min on 16 vCPUs (Intel Xeon)"}, {"method": "rev-vdW-DF2", "program": "VASP 6.6.1", "values": {"volume": 31.07, "a": 7.727, "b": 12.524, "c": 17.98}, "minus_measured": {"volume": -0.03, "a": 0.022, "b": -0.158, "c": 0.159}, "volume_above_measured_percent": -0.1}, {"method": "revPBE+D3", "program": "our DFT code", "values": {"volume": 30.29, "a": 7.699, "b": 12.38, "c": 17.797}, "minus_measured": {"volume": -0.81, "a": -0.006, "b": -0.302, "c": -0.024}, "volume_above_measured_percent": -2.6, "vCPU_hours": 2.2, "longest_run": "Our DFT code, revPBE+D3 single point (56 atoms, 6 k-points, spin-polarised): 2.5 min on 16 vCPUs (Intel Xeon)"}, {"method": "rVV10", "program": "VASP 6.6.1", "values": {"volume": 31.67, "a": 7.789, "b": 12.528, "c": 18.173}, "minus_measured": {"volume": 0.57, "a": 0.084, "b": -0.154, "c": 0.352}, "volume_above_measured_percent": 1.8}, {"method": "vdW-DF-cx", "program": "VASP 6.6.1", "values": {"volume": 30.38, "a": 7.676, "b": 12.416, "c": 17.855}, "minus_measured": {"volume": -0.72, "a": -0.029, "b": -0.266, "c": 0.034}, "volume_above_measured_percent": -2.3}, {"method": "vdW-DF2", "program": "VASP 6.6.1", "values": {"volume": 35.2, "a": 8.01, "b": 13.209, "c": 18.63}, "minus_measured": {"volume": 4.1, "a": 0.305, "b": 0.527, "c": 0.809}, "volume_above_measured_percent": 13.2}, {"method": "vdW-DF3-opt2", "program": "VASP 6.6.1", "values": {"volume": 30.62, "a": 7.702, "b": 12.417, "c": 17.929}, "minus_measured": {"volume": -0.48, "a": -0.003, "b": -0.265, "c": 0.108}, "volume_above_measured_percent": -1.5}], "meta-GGAs": [{"method": "LAK", "program": "VASP 6.6.1", "values": {"volume": 33.7, "a": 7.884, "b": 13.103, "c": 18.27}, "minus_measured": {"volume": 2.6, "a": 0.179, "b": 0.421, "c": 0.449}, "volume_above_measured_percent": 8.4}, {"method": "MS2", "program": "VASP 6.6.1", "values": {"volume": 33.16, "a": 7.789, "b": 13.288, "c": 17.939}, "minus_measured": {"volume": 2.06, "a": 0.084, "b": 0.606, "c": 0.118}, "volume_above_measured_percent": 6.6}, {"method": "r²SCAN", "program": "our DFT code", "values": {"volume": 33.02, "a": 7.801, "b": 13.185, "c": 17.975}, "minus_measured": {"volume": 1.92, "a": 0.096, "b": 0.503, "c": 0.154}, "volume_above_measured_percent": 6.2, "vCPU_hours": 2.9, "longest_run": "Our DFT code, r²SCAN single point with band energies (56 atoms, 6 k-points, bands at 8 k-points): 3.6 min on 16 vCPUs (Intel Xeon)"}, {"method": "r²SCAN", "program": "VASP 6.6.1", "values": {"volume": 33.0, "a": 7.789, "b": 13.163, "c": 18.028}, "minus_measured": {"volume": 1.9, "a": 0.084, "b": 0.481, "c": 0.207}, "volume_above_measured_percent": 6.1}, {"method": "r²SCAN", "program": "ABINIT 10.8.3", "values": {"volume": 33.1, "a": 7.804, "b": 13.164, "c": 18.044}, "minus_measured": {"volume": 2.0, "a": 0.099, "b": 0.482, "c": 0.223}, "volume_above_measured_percent": 6.5}, {"method": "r²SCAN+D3", "program": "our DFT code", "values": {"volume": 31.27, "a": 7.732, "b": 12.682, "c": 17.861}, "minus_measured": {"volume": 0.17, "a": 0.027, "b": 0.0, "c": 0.04}, "volume_above_measured_percent": 0.6, "vCPU_hours": 3.2, "longest_run": "Our DFT code, r²SCAN+D3 single point (56 atoms, 6 k-points, spin-polarised): 2.9 min on 16 vCPUs (Intel Xeon)"}, {"method": "r²SCAN+D4", "program": "our DFT code", "values": {"volume": 31.75, "a": 7.754, "b": 12.812, "c": 17.9}, "minus_measured": {"volume": 0.65, "a": 0.049, "b": 0.13, "c": 0.079}, "volume_above_measured_percent": 2.1, "vCPU_hours": 3.9, "longest_run": "Our DFT code, r²SCAN+D4 single point with band energies (56 atoms, 6 k-points, bands at 19 k-points): 5.0 min on 16 vCPUs (Intel Xeon)"}, {"method": "r²SCAN+rVV10", "program": "our DFT code", "values": {"volume": 30.98, "a": 7.716, "b": 12.597, "c": 17.847}, "minus_measured": {"volume": -0.12, "a": 0.011, "b": -0.085, "c": 0.026}, "volume_above_measured_percent": -0.4, "vCPU_hours": 1.8, "longest_run": "Our DFT code, r²SCAN+rVV10 single point with band energies (56 atoms, 8 k-points, bands at 14 k-points): 1.9 min on 16 vCPUs (AMD EPYC)"}, {"method": "r²SCAN-L", "program": "VASP 6.6.1", "values": {"volume": 33.02, "a": 7.787, "b": 13.158, "c": 18.046}, "minus_measured": {"volume": 1.92, "a": 0.082, "b": 0.476, "c": 0.225}, "volume_above_measured_percent": 6.2}, {"method": "SCAN", "program": "VASP 6.6.1", "values": {"volume": 32.48, "a": 7.774, "b": 12.996, "c": 18.002}, "minus_measured": {"volume": 1.38, "a": 0.069, "b": 0.314, "c": 0.181}, "volume_above_measured_percent": 4.4}], "hybrid functionals": [{"method": "B3LYP", "program": "our DFT code", "caution": "Some of these results are doubtful; see the notes after them.", "values": {"volume": 38.35}, "minus_measured": {"volume": 7.25}, "volume_above_measured_percent": 23.3, "vCPU_hours": 7.0, "longest_run": "Our DFT code, r²SCAN single point with band energies (56 atoms, 6 k-points, bands at 68 k-points): 5.9 min on 16 vCPUs (AMD EPYC)"}, {"method": "HSE06", "program": "our DFT code", "values": {"volume": 34.66, "a": 7.845, "b": 13.757, "c": 17.982}, "minus_measured": {"volume": 3.56, "a": 0.14, "b": 1.075, "c": 0.161}, "volume_above_measured_percent": 11.4, "vCPU_hours": 8.9, "longest_run": "Our DFT code, HSE06 single point with band energies (56 atoms, 4 k-points, bands at 3 k-points): 6.1 min on 32 vCPUs (AMD EPYC)"}, {"method": "HSE06+D3", "program": "our DFT code", "values": {"volume": 29.57, "a": 7.639, "b": 12.283, "c": 17.646}, "minus_measured": {"volume": -1.53, "a": -0.066, "b": -0.399, "c": -0.175}, "volume_above_measured_percent": -4.9, "vCPU_hours": 8.1, "longest_run": "Our DFT code, r²SCAN+rVV10 relaxation (56 atoms, 45 k-points, 7 steps): 6.1 min on 16 vCPUs (AMD EPYC)"}, {"method": "HSEsol", "program": "our DFT code", "values": {"volume": 31.73, "a": 7.716, "b": 12.997, "c": 17.716}, "minus_measured": {"volume": 0.63, "a": 0.011, "b": 0.315, "c": -0.105}, "volume_above_measured_percent": 2.0, "vCPU_hours": 346, "longest_run": "Our DFT code, HSEsol single point with band energies, unfinished (56 atoms, 4 k-points, bands at 3 k-points): 10 h on 32 vCPUs (AMD EPYC)"}, {"method": "PBE0", "program": "our DFT code", "values": {"volume": 34.54, "a": 7.835, "b": 13.736, "c": 17.97}, "minus_measured": {"volume": 3.44, "a": 0.13, "b": 1.054, "c": 0.149}, "volume_above_measured_percent": 11.1, "vCPU_hours": 8.8, "longest_run": "Our DFT code, PBE0 single point with band energies (56 atoms, 4 k-points, bands at 3 k-points): 4.3 min on 32 vCPUs (AMD EPYC)"}, {"method": "r²SCAN0", "program": "our DFT code", "values": {"volume": 32.93, "a": 7.775, "b": 13.251, "c": 17.898}, "minus_measured": {"volume": 1.83, "a": 0.07, "b": 0.569, "c": 0.077}, "volume_above_measured_percent": 5.9, "vCPU_hours": 12, "longest_run": "Our DFT code, r²SCAN0 relaxation (56 atoms, 2 k-points, 8 steps): 8.1 min on 32 vCPUs (AMD EPYC)"}, {"method": "r²SCANh", "program": "our DFT code", "values": {"volume": 32.97, "a": 7.79, "b": 13.219, "c": 17.928}, "minus_measured": {"volume": 1.87, "a": 0.085, "b": 0.537, "c": 0.107}, "volume_above_measured_percent": 6.0, "vCPU_hours": 12, "longest_run": "Our DFT code, r²SCANh single point with band energies (56 atoms, 4 k-points, bands at 3 k-points): 10 min on 32 vCPUs (Intel Xeon)"}]}, "without_a_value": [{"methods": ["HSE06 in VASP"], "why": "It gave no result. The cell is over our size limit for HSE06 in VASP, which counts its volume, electrons and k-points."}, {"methods": ["revTPSS in VASP"], "why": "It gave no result. It was stopped before it finished."}, {"methods": ["OFR2 in VASP"], "why": "Our set-up doesn't run it."}], "notes_on_the_results": {"notes_on_several_methods": [{"methods": ["BLYP", "revPBE", "RPBE", "B3LYP"], "note": "Its relaxation moved far from the starting structure, so its bonding may differ from the real crystal's."}]}}